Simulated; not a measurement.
{"formula": "Na", "space_group": "Im-3m", "property": "heat capacity and entropy", "units": {"heat capacity": "J/(K·mol of atoms)", "standard entropy": "J/(K·mol of atoms)"}, "notes": ["A measured heat capacity is at constant pressure, and so tends to lie above one at constant volume. It also includes any share of the spins and of the conduction electrons.", "A measured entropy includes any share of the spins and of the conduction electrons, and what expansion adds, which a value at a fixed volume leaves out.", "The starting structure is a measured one from the Crystallography Open Database, with 1 atom in the primitive cell.", "A method without structure_from relaxed the crystal itself. Its time sums all of its runs on this crystal, with any search of magnetic orders. A method with structure_from starts from that ground state, whose runs its time leaves out, and so does one with relaxed_again_from, which then relaxes the crystal by its own method. Runs on elements and free atoms, which many crystals share, are mostly left out too. Machines differ, so like runs' times can differ severalfold. K-points are counted before symmetry."], "measured": [{"quantity": "heat capacity", "value": 28.2, "conditions": "at 298 K", "source": "quoted by the CRC Handbook of Chemistry and Physics, 2000"}, {"quantity": "standard entropy", "value": 51.3, "conditions": "at 298 K", "source": "quoted by the CRC Handbook of Chemistry and Physics, 2000"}], "calculated": {"learned potentials": [{"method": "PET-OMAD, quasi-harmonic to first order, at constant pressure, on a structure that the potential relaxed and DFT didn't, at 300 K", "program": "the learned potential PET-OMAD", "relaxed_again_from": "r²SCAN", "calculation": "quasi-harmonic phonons in a learned potential", "values": {"heat capacity": 26.3}, "minus_measured": {"heat capacity": -1.9}, "vCPU_hours": 0.038, "longest_run": "The learned potential PET-OMAD, relaxation, and quasi-harmonic phonons in supercells (1-atom unit cell): 22 s on 4 vCPUs (Intel Xeon)"}, {"method": "PET-OMat, quasi-harmonic to first order, at constant pressure, on a structure that the potential relaxed and DFT didn't, at 300 K", "program": "the learned potential PET-OMat", "relaxed_again_from": "r²SCAN", "calculation": "quasi-harmonic phonons in a learned potential", "values": {"heat capacity": 26.5}, "minus_measured": {"heat capacity": -1.7}, "vCPU_hours": 0.036, "longest_run": "The learned potential PET-OMat, relaxation, and quasi-harmonic phonons in supercells (1-atom unit cell): 19 s on 4 vCPUs (Intel Xeon)"}], "GGAs": [{"method": "PBEsol, quasi-harmonic to first order, at constant pressure, with the electrons' part, if any, at 300 K, on the crystal relaxed again in that", "program": "The DFT code; the learned potential PET-OMAD; the learned potential PET-MAD; the learned potential PET-OMat", "relaxed_again_from": "r²SCAN", "calculation": "quasi-harmonic phonons", "notes": ["Learned potentials only chose its wavevectors and screened its stability."], "values": {"heat capacity": 26.5}, "minus_measured": {"heat capacity": -1.7}, "vCPU_hours": 0.48, "longest_run": "PBEsol single point (12 atoms, 80 k-points): 30 s on 4 vCPUs (Intel Xeon)"}], "meta-GGAs": [{"method": "r²SCAN, quasi-harmonic to first order, at constant pressure, with the electrons' part, if any, at 300 K", "program": "The DFT code; the learned potential PET-OMAD; the learned potential PET-MAD; the learned potential PET-OMat", "structure_from": "r²SCAN", "calculation": "quasi-harmonic phonons", "notes": ["Learned potentials only chose its wavevectors and screened its stability."], "values": {"heat capacity": 26.1}, "minus_measured": {"heat capacity": -2.1}, "vCPU_hours": 1.3, "longest_run": "r²SCAN single point (12 atoms, 72 k-points): 29 s on 16 vCPUs (Intel Xeon)"}]}, "without_a_value": [{"methods": ["quasi-harmonic phonons in a learned potential (potential: PET-MAD), on r²SCAN"], "why": "It ran, and gave no value of this that we count. Its report says: The expansion isn't settled, since some modes change so steeply with strain that the approximation fails by 300 K, as it does near a soft mode or in a very anharmonic crystal."}]}